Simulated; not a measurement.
{"formula": "Na3Si17", "space_group": "Fd-3m", "property": "cell", "units": {"volume": "Å³ per atom", "a": "Å"}, "notes": ["The measured volume is a single paper's, mostly at room temperature, and other papers' can differ from it by 1 or 2%.", "A calculated cell leaves out zero-point and thermal expansion, unless its method names them.", "The starting structure is a measured one from the Crystallography Open Database, with 40 atoms in the primitive cell.", "A method without structure_from relaxed the crystal itself. Its time sums all of its runs on this crystal, with any search of magnetic orders. A method with structure_from starts from that ground state, whose runs its time leaves out, and so does one with relaxed_again_from, which then relaxes the crystal by its own method. Runs on elements and free atoms, which many crystals share, are mostly left out too. Machines differ, so like runs' times can differ severalfold. K-points are counted before symmetry."], "measured": [{"quantity": "volume", "value": 19.92, "conditions": "at an unlisted temperature", "source": "Stefanoski et al., Crystal Growth & Design, 2013; COD 4507227"}, {"quantity": "a", "value": 14.716, "conditions": "at an unlisted temperature", "source": "Stefanoski et al., Crystal Growth & Design, 2013; COD 4507227"}], "calculated": {"the local density approximation": [{"method": "LDA", "program": "our DFT code", "values": {"volume": 19.42, "a": 14.592}, "minus_measured": {"volume": -0.5, "a": -0.124}, "volume_above_measured_percent": -2.5, "vCPU_hours": 0.28, "longest_run": "Our DFT code, LDA single point with band energies (40 atoms, 4×4×4 k-mesh, bands at 32 k-points): 21 s on 16 vCPUs (AMD EPYC)"}], "GGAs": [{"method": "AM05", "program": "VASP 6.6.1", "values": {"volume": 19.82, "a": 14.692}, "minus_measured": {"volume": -0.1, "a": -0.024}, "volume_above_measured_percent": -0.5}, {"method": "BLYP", "program": "our DFT code", "values": {"volume": 21.05, "a": 14.989}, "minus_measured": {"volume": 1.13, "a": 0.273}, "volume_above_measured_percent": 5.7, "vCPU_hours": 0.23, "longest_run": "Our DFT code, BLYP single point (40 atoms, 4×4×4 k-mesh, light settings): 19 s on 4 vCPUs (Intel Xeon)"}, {"method": "PBE", "program": "our DFT code", "values": {"volume": 20.2, "a": 14.785}, "minus_measured": {"volume": 0.28, "a": 0.069}, "volume_above_measured_percent": 1.4, "vCPU_hours": 0.25, "longest_run": "Our DFT code, PBE single point (40 atoms, 16 k-points, spin-polarised): 33 s on 4 vCPUs (Intel Xeon)"}, {"method": "PBEsol", "program": "our DFT code", "values": {"volume": 19.8, "a": 14.687}, "minus_measured": {"volume": -0.12, "a": -0.029}, "volume_above_measured_percent": -0.6, "vCPU_hours": 0.26, "longest_run": "Our DFT code, PBEsol single point (40 atoms, 16 k-points, spin-polarised): 33 s on 4 vCPUs (Intel Xeon)"}, {"method": "revPBE", "program": "our DFT code", "values": {"volume": 20.48, "a": 14.854}, "minus_measured": {"volume": 0.56, "a": 0.138}, "volume_above_measured_percent": 2.8, "vCPU_hours": 0.26, "longest_run": "Our DFT code, revPBE single point (40 atoms, 16 k-points, spin-polarised): 19 s on 4 vCPUs (AMD EPYC)"}, {"method": "RPBE", "program": "our DFT code", "values": {"volume": 20.57, "a": 14.874}, "minus_measured": {"volume": 0.65, "a": 0.158}, "volume_above_measured_percent": 3.3, "vCPU_hours": 0.3, "longest_run": "Our DFT code, RPBE relaxation (40 atoms, 5×5×5 k-mesh, 4 steps): 20 s on 16 vCPUs (AMD EPYC)"}], "GGAs with dispersion forces": [{"method": "BEEF-vdW", "program": "VASP 6.6.1", "values": {"volume": 20.12, "a": 14.766}, "minus_measured": {"volume": 0.2, "a": 0.05}, "volume_above_measured_percent": 1.0}, {"method": "optB86b-vdW", "program": "VASP 6.6.1", "values": {"volume": 20.08, "a": 14.756}, "minus_measured": {"volume": 0.16, "a": 0.04}, "volume_above_measured_percent": 0.8}, {"method": "optB88-vdW", "program": "VASP 6.6.1", "values": {"volume": 20.27, "a": 14.803}, "minus_measured": {"volume": 0.35, "a": 0.087}, "volume_above_measured_percent": 1.8}, {"method": "PBE+D3", "program": "our DFT code", "values": {"volume": 19.58, "a": 14.633}, "minus_measured": {"volume": -0.34, "a": -0.083}, "volume_above_measured_percent": -1.7, "vCPU_hours": 0.24, "longest_run": "Our DFT code, PBE+D3 single point (40 atoms, 16 k-points, spin-polarised): 33 s on 4 vCPUs (Intel Xeon)"}, {"method": "rev-vdW-DF2", "program": "VASP 6.6.1", "values": {"volume": 20.11, "a": 14.762}, "minus_measured": {"volume": 0.19, "a": 0.046}, "volume_above_measured_percent": 0.9}, {"method": "revPBE+D3", "program": "our DFT code", "values": {"volume": 19.29, "a": 14.56}, "minus_measured": {"volume": -0.63, "a": -0.156}, "volume_above_measured_percent": -3.1, "vCPU_hours": 0.28, "longest_run": "Our DFT code, revPBE+D3 single point (40 atoms, 16 k-points, spin-polarised): 19 s on 4 vCPUs (AMD EPYC)"}, {"method": "rVV10", "program": "VASP 6.6.1", "values": {"volume": 20.49, "a": 14.855}, "minus_measured": {"volume": 0.57, "a": 0.139}, "volume_above_measured_percent": 2.9}, {"method": "vdW-DF-cx", "program": "VASP 6.6.1", "values": {"volume": 20.0, "a": 14.737}, "minus_measured": {"volume": 0.08, "a": 0.021}, "volume_above_measured_percent": 0.4}, {"method": "vdW-DF2", "program": "VASP 6.6.1", "values": {"volume": 21.25, "a": 15.037}, "minus_measured": {"volume": 1.33, "a": 0.321}, "volume_above_measured_percent": 6.7}, {"method": "vdW-DF3-opt2", "program": "VASP 6.6.1", "values": {"volume": 20.04, "a": 14.745}, "minus_measured": {"volume": 0.12, "a": 0.029}, "volume_above_measured_percent": 0.6}], "meta-GGAs": [{"method": "LAK", "program": "VASP 6.6.1", "values": {"volume": 20.01, "a": 14.738}, "minus_measured": {"volume": 0.09, "a": 0.022}, "volume_above_measured_percent": 0.4}, {"method": "MS2", "program": "VASP 6.6.1", "values": {"volume": 19.73, "a": 14.67}, "minus_measured": {"volume": -0.19, "a": -0.046}, "volume_above_measured_percent": -0.9}, {"method": "OFR2", "program": "VASP 6.6.1", "values": {"volume": 19.78, "a": 14.681}, "minus_measured": {"volume": -0.14, "a": -0.035}, "volume_above_measured_percent": -0.7}, {"method": "revTPSS", "program": "VASP 6.6.1", "values": {"volume": 19.84, "a": 14.696}, "minus_measured": {"volume": -0.08, "a": -0.02}, "volume_above_measured_percent": -0.4}, {"method": "r²SCAN", "program": "our DFT code", "values": {"volume": 19.92, "a": 14.716}, "minus_measured": {"volume": 0.0, "a": 0.0}, "volume_above_measured_percent": 0.0, "vCPU_hours": 0.32, "longest_run": "Our DFT code, r²SCAN single point (40 atoms, 16 k-points, spin-polarised): 22 s on 4 vCPUs (AMD EPYC)"}, {"method": "r²SCAN", "program": "VASP 6.6.1", "values": {"volume": 19.88, "a": 14.706}, "minus_measured": {"volume": -0.04, "a": -0.01}, "volume_above_measured_percent": -0.2}, {"method": "r²SCAN+D3", "program": "our DFT code", "values": {"volume": 19.64, "a": 14.647}, "minus_measured": {"volume": -0.28, "a": -0.069}, "volume_above_measured_percent": -1.4, "vCPU_hours": 0.3, "longest_run": "Our DFT code, r²SCAN+D3 single point (40 atoms, 16 k-points, spin-polarised): 23 s on 4 vCPUs (AMD EPYC)"}, {"method": "r²SCAN+D4", "program": "our DFT code", "values": {"volume": 19.82, "a": 14.692}, "minus_measured": {"volume": -0.1, "a": -0.024}, "volume_above_measured_percent": -0.5, "vCPU_hours": 0.27, "longest_run": "Our DFT code, r²SCAN+D4 single point (40 atoms, 16 k-points, spin-polarised): 41 s on 4 vCPUs (Intel Xeon)"}, {"method": "r²SCAN+rVV10", "program": "our DFT code", "values": {"volume": 19.82, "a": 14.692}, "minus_measured": {"volume": -0.1, "a": -0.024}, "volume_above_measured_percent": -0.5, "vCPU_hours": 0.29, "longest_run": "Our DFT code, r²SCAN+rVV10 single point with band energies (40 atoms, 4×4×4 k-mesh, bands at 32 k-points): 22 s on 16 vCPUs (Intel Xeon)"}, {"method": "SCAN", "program": "VASP 6.6.1", "values": {"volume": 19.71, "a": 14.664}, "minus_measured": {"volume": -0.21, "a": -0.052}, "volume_above_measured_percent": -1.0}], "hybrid functionals": [{"method": "B3LYP", "program": "our DFT code", "values": {"volume": 20.63, "a": 14.89}, "minus_measured": {"volume": 0.71, "a": 0.174}, "volume_above_measured_percent": 3.6, "vCPU_hours": 2.6, "longest_run": "Our DFT code, B3LYP relaxation (40 atoms, 16 k-points, 5 steps): 8.4 min on 16 vCPUs (AMD EPYC)"}, {"method": "HSE06", "program": "our DFT code", "values": {"volume": 19.86, "a": 14.701}, "minus_measured": {"volume": -0.06, "a": -0.015}, "volume_above_measured_percent": -0.3, "vCPU_hours": 1.1, "longest_run": "Our DFT code, HSE06 relaxation (40 atoms, 16 k-points, 4 steps): 3.0 min on 16 vCPUs (AMD EPYC)"}, {"method": "HSE06+D3", "program": "our DFT code", "values": {"volume": 19.16, "a": 14.526}, "minus_measured": {"volume": -0.76, "a": -0.19}, "volume_above_measured_percent": -3.8, "vCPU_hours": 1.2, "longest_run": "Our DFT code, HSE06+D3 relaxation (40 atoms, 16 k-points, 5 steps): 3.5 min on 16 vCPUs (AMD EPYC)"}, {"method": "HSEsol", "program": "our DFT code", "values": {"volume": 19.59, "a": 14.636}, "minus_measured": {"volume": -0.33, "a": -0.08}, "volume_above_measured_percent": -1.6, "vCPU_hours": 1.5, "longest_run": "Our DFT code, HSEsol relaxation (40 atoms, 16 k-points, 4 steps): 4.5 min on 16 vCPUs (Intel Xeon)"}, {"method": "PBE0", "program": "our DFT code", "values": {"volume": 19.77, "a": 14.679}, "minus_measured": {"volume": -0.15, "a": -0.037}, "volume_above_measured_percent": -0.8, "vCPU_hours": 2.2, "longest_run": "Our DFT code, PBE0 relaxation (40 atoms, 16 k-points, 4 steps): 7.0 min on 16 vCPUs (AMD EPYC)"}, {"method": "r²SCAN0", "program": "our DFT code", "values": {"volume": 19.66, "a": 14.652}, "minus_measured": {"volume": -0.26, "a": -0.064}, "volume_above_measured_percent": -1.3, "vCPU_hours": 1.3, "longest_run": "Our DFT code, r²SCAN0 relaxation (40 atoms, 16 k-points, 4 steps): 3.6 min on 16 vCPUs (AMD EPYC)"}, {"method": "r²SCANh", "program": "our DFT code", "values": {"volume": 19.79, "a": 14.683}, "minus_measured": {"volume": -0.13, "a": -0.033}, "volume_above_measured_percent": -0.7, "vCPU_hours": 1.1, "longest_run": "Our DFT code, r²SCANh relaxation (40 atoms, 16 k-points, 4 steps): 3.1 min on 16 vCPUs (AMD EPYC)"}]}}